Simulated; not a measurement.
{"formula": "KOs2O6", "space_group": "Fd-3m", "property": "Sommerfeld coefficient", "units": {"Sommerfeld coefficient": "mJ/(mol K²)"}, "notes": ["A measured coefficient includes the enhancement of the electrons' mass by phonons and by spin fluctuations.", "The measured volume is a single paper's, mostly at room temperature, and other papers' can differ from it by 1 or 2%.", "A value from a ground state's bands leaves out spin–orbit coupling.", "The starting structure is a measured one from the Crystallography Open Database, with 18 atoms in the primitive cell.", "Each ground state has the lowest of a few collinear magnetic orders, which needn't be the real crystal's.", "A method without structure_from relaxed the crystal itself. Its time sums all of its runs on this crystal, with any search of magnetic orders. A method with structure_from starts from that ground state, whose runs its time leaves out, and so does one with relaxed_again_from, which then relaxes the crystal by its own method. Runs on elements and free atoms, which many crystals share, are mostly left out too. Machines differ, so like runs' times can differ severalfold. K-points are counted before symmetry."], "notes_on_several_methods": [{"methods": ["LAK's bands alone, averaged over about 0.1 eV", "r²SCAN's bands alone, averaged over about 0.1 eV", "r²SCAN+D3's bands alone, averaged over about 0.1 eV", "r²SCAN+D4's bands alone, averaged over about 0.1 eV", "r²SCAN+rVV10's bands alone, averaged over about 0.1 eV", "SCAN's bands alone, averaged over about 0.1 eV"], "note": "The ground state's runs didn't search the filling of the open d or f shell, so a state of lower energy, perhaps with a gap, may have been missed."}], "measured": [{"quantity": "Sommerfeld coefficient", "value": 70, "conditions": "by heat-relaxation calorimetry, on a single crystal", "source": "Hiroi et al., arXiv:0704.1528, 2007"}], "calculated": {"the local density approximation": [{"method": "LDA's bands alone, averaged over about 0.1 eV", "program": "our DFT code", "values": {"Sommerfeld coefficient": 5.91}, "minus_measured": {"Sommerfeld coefficient": -64.09}, "volume_above_measured_percent": -2.2, "magnetic_order": "none", "vCPU_hours": 0.2, "longest_run": "Our DFT code, LDA single point (36 atoms, 32 k-points, spin-polarised, light settings): 20 s on 4 vCPUs (AMD EPYC)"}], "GGAs": [{"method": "AM05's bands alone, averaged over about 0.1 eV", "program": "VASP 6.6.1", "values": {"Sommerfeld coefficient": 6.54}, "minus_measured": {"Sommerfeld coefficient": -63.46}, "volume_above_measured_percent": 0.6, "magnetic_order": "none"}, {"method": "BLYP's bands alone, averaged over about 0.1 eV", "program": "our DFT code", "values": {"Sommerfeld coefficient": 6.87}, "minus_measured": {"Sommerfeld coefficient": -63.13}, "volume_above_measured_percent": 6.0, "magnetic_order": "none", "vCPU_hours": 0.14, "longest_run": "Our DFT code, BLYP single point (36 atoms, 32 k-points, spin-polarised, light settings): 24 s on 4 vCPUs (AMD EPYC)"}, {"method": "PBE's bands alone, averaged over about 0.1 eV", "program": "our DFT code", "values": {"Sommerfeld coefficient": 6.42}, "minus_measured": {"Sommerfeld coefficient": -63.58}, "volume_above_measured_percent": 3.0, "magnetic_order": "none", "vCPU_hours": 0.15, "longest_run": "Our DFT code, PBE single point (36 atoms, 32 k-points, spin-polarised, light settings): 29 s on 4 vCPUs (AMD EPYC)"}, {"method": "PBEsol's bands alone, averaged over about 0.1 eV", "program": "our DFT code", "values": {"Sommerfeld coefficient": 6.08}, "minus_measured": {"Sommerfeld coefficient": -63.92}, "volume_above_measured_percent": 0.2, "magnetic_order": "none", "vCPU_hours": 0.21, "longest_run": "Our DFT code, PBEsol single point (36 atoms, 32 k-points, spin-polarised, light settings): 28 s on 4 vCPUs (AMD EPYC)"}, {"method": "revPBE's bands alone, averaged over about 0.1 eV", "program": "our DFT code", "values": {"Sommerfeld coefficient": 6.57}, "minus_measured": {"Sommerfeld coefficient": -63.43}, "volume_above_measured_percent": 4.6, "magnetic_order": "none", "vCPU_hours": 0.14, "longest_run": "Our DFT code, revPBE single point (36 atoms, 32 k-points, spin-polarised, light settings): 24 s on 4 vCPUs (AMD EPYC)"}, {"method": "RPBE's bands alone, averaged over about 0.1 eV", "program": "our DFT code", "values": {"Sommerfeld coefficient": 6.64}, "minus_measured": {"Sommerfeld coefficient": -63.36}, "volume_above_measured_percent": 5.1, "magnetic_order": "none", "vCPU_hours": 0.14, "longest_run": "Our DFT code, RPBE single point (36 atoms, 32 k-points, spin-polarised, light settings): 24 s on 4 vCPUs (AMD EPYC)"}], "GGAs with dispersion forces": [{"method": "BEEF-vdW's bands alone, averaged over about 0.1 eV", "program": "VASP 6.6.1", "values": {"Sommerfeld coefficient": 7.23}, "minus_measured": {"Sommerfeld coefficient": -62.77}, "volume_above_measured_percent": 3.8, "magnetic_order": "none"}, {"method": "optB86b-vdW's bands alone, averaged over about 0.1 eV", "program": "VASP 6.6.1", "values": {"Sommerfeld coefficient": 6.87}, "minus_measured": {"Sommerfeld coefficient": -63.13}, "volume_above_measured_percent": 1.4, "magnetic_order": "none"}, {"method": "optB88-vdW's bands alone, averaged over about 0.1 eV", "program": "VASP 6.6.1", "values": {"Sommerfeld coefficient": 7.04}, "minus_measured": {"Sommerfeld coefficient": -62.96}, "volume_above_measured_percent": 2.3, "magnetic_order": "none"}, {"method": "PBE+D3's bands alone, averaged over about 0.1 eV", "program": "our DFT code", "values": {"Sommerfeld coefficient": 6.32}, "minus_measured": {"Sommerfeld coefficient": -63.68}, "volume_above_measured_percent": 1.7, "magnetic_order": "none", "vCPU_hours": 0.23, "longest_run": "Our DFT code, PBE+D3 single point (36 atoms, 32 k-points, spin-polarised, light settings): 28 s on 4 vCPUs (AMD EPYC)"}, {"method": "rev-vdW-DF2's bands alone, averaged over about 0.1 eV", "program": "VASP 6.6.1", "values": {"Sommerfeld coefficient": 6.92}, "minus_measured": {"Sommerfeld coefficient": -63.08}, "volume_above_measured_percent": 1.6, "magnetic_order": "none"}, {"method": "revPBE+D3's bands alone, averaged over about 0.1 eV", "program": "our DFT code", "values": {"Sommerfeld coefficient": 6.41}, "minus_measured": {"Sommerfeld coefficient": -63.59}, "volume_above_measured_percent": 2.1, "magnetic_order": "none", "vCPU_hours": 0.14, "longest_run": "Our DFT code, revPBE+D3 single point (36 atoms, 32 k-points, spin-polarised, light settings): 23 s on 4 vCPUs (AMD EPYC)"}, {"method": "rVV10's bands alone, averaged over about 0.1 eV", "program": "VASP 6.6.1", "values": {"Sommerfeld coefficient": 7.4}, "minus_measured": {"Sommerfeld coefficient": -62.6}, "volume_above_measured_percent": 4.3, "magnetic_order": "none"}, {"method": "vdW-DF-cx's bands alone, averaged over about 0.1 eV", "program": "VASP 6.6.1", "values": {"Sommerfeld coefficient": 6.73}, "minus_measured": {"Sommerfeld coefficient": -63.27}, "volume_above_measured_percent": 1.0, "magnetic_order": "none"}, {"method": "vdW-DF2's bands alone, averaged over about 0.1 eV", "program": "VASP 6.6.1", "values": {"Sommerfeld coefficient": 7.9}, "minus_measured": {"Sommerfeld coefficient": -62.1}, "volume_above_measured_percent": 7.7, "magnetic_order": "none"}, {"method": "vdW-DF3-opt2's bands alone, averaged over about 0.1 eV", "program": "VASP 6.6.1", "values": {"Sommerfeld coefficient": 6.9}, "minus_measured": {"Sommerfeld coefficient": -63.1}, "volume_above_measured_percent": 1.3, "magnetic_order": "none"}], "meta-GGAs": [{"method": "LAK's bands alone, averaged over about 0.1 eV", "program": "VASP 6.6.1", "qualified_as": {"Sommerfeld coefficient": "in its own antiferromagnetic order"}, "values": {"Sommerfeld coefficient": 6.08}, "minus_measured": {"Sommerfeld coefficient": -63.92}, "volume_above_measured_percent": 2.2, "magnetic_order": "antiferromagnetic, undecided"}, {"method": "MS2's bands alone, averaged over about 0.1 eV", "program": "VASP 6.6.1", "values": {"Sommerfeld coefficient": 6.63}, "minus_measured": {"Sommerfeld coefficient": -63.37}, "volume_above_measured_percent": 0.2, "magnetic_order": "none"}, {"method": "revTPSS's bands alone, averaged over about 0.1 eV", "program": "VASP 6.6.1", "values": {"Sommerfeld coefficient": 6.78}, "minus_measured": {"Sommerfeld coefficient": -63.22}, "volume_above_measured_percent": 2.2, "magnetic_order": "none"}, {"method": "r²SCAN's bands alone, averaged over about 0.1 eV", "program": "our DFT code", "qualified_as": {"Sommerfeld coefficient": "in its own antiferromagnetic order"}, "values": {"Sommerfeld coefficient": 5.33}, "minus_measured": {"Sommerfeld coefficient": -64.67}, "volume_above_measured_percent": 0.1, "magnetic_order": "antiferromagnetic", "vCPU_hours": 4.8, "longest_run": "Our DFT code, r²SCAN single point (36 atoms, 32 k-points, spin-polarised, light settings): 3.7 min on 16 vCPUs (Intel Xeon)"}, {"method": "r²SCAN's bands alone, averaged over about 0.1 eV", "program": "VASP 6.6.1", "qualified_as": {"Sommerfeld coefficient": "in its own antiferromagnetic order"}, "values": {"Sommerfeld coefficient": 5.61}, "minus_measured": {"Sommerfeld coefficient": -64.39}, "volume_above_measured_percent": 0.3, "magnetic_order": "antiferromagnetic"}, {"method": "r²SCAN+D3's bands alone, averaged over about 0.1 eV", "program": "our DFT code", "qualified_as": {"Sommerfeld coefficient": "in its own antiferromagnetic order"}, "values": {"Sommerfeld coefficient": 5.2}, "minus_measured": {"Sommerfeld coefficient": -64.8}, "volume_above_measured_percent": -0.6, "magnetic_order": "antiferromagnetic", "vCPU_hours": 4.0, "longest_run": "Our DFT code, r²SCAN+D3 single point (36 atoms, 32 k-points, spin-polarised, light settings): 2.4 min on 16 vCPUs (AMD EPYC)"}, {"method": "r²SCAN+D4's bands alone, averaged over about 0.1 eV", "program": "our DFT code", "qualified_as": {"Sommerfeld coefficient": "in its own antiferromagnetic order"}, "values": {"Sommerfeld coefficient": 5.23}, "minus_measured": {"Sommerfeld coefficient": -64.77}, "volume_above_measured_percent": -0.4, "magnetic_order": "antiferromagnetic", "vCPU_hours": 4.4, "longest_run": "Our DFT code, r²SCAN+D4 relaxation (36 atoms, 72 k-points, spin-polarised, 7 steps): 2.6 min on 16 vCPUs (Intel Xeon)"}, {"method": "r²SCAN+rVV10's bands alone, averaged over about 0.1 eV", "program": "our DFT code", "qualified_as": {"Sommerfeld coefficient": "in its own antiferromagnetic order"}, "values": {"Sommerfeld coefficient": 5.15}, "minus_measured": {"Sommerfeld coefficient": -64.85}, "volume_above_measured_percent": -0.8, "magnetic_order": "antiferromagnetic", "vCPU_hours": 3.9, "longest_run": "Our DFT code, r²SCAN+rVV10 single point (36 atoms, 32 k-points, spin-polarised, light settings): 4.0 min on 16 vCPUs (Intel Xeon)", "notes_on_the_results": {"notes": ["Its relaxed structure has space group I4_122."]}}, {"method": "SCAN's bands alone, averaged over about 0.1 eV", "program": "VASP 6.6.1", "qualified_as": {"Sommerfeld coefficient": "in its own antiferromagnetic order"}, "values": {"Sommerfeld coefficient": 4.31}, "minus_measured": {"Sommerfeld coefficient": -65.69}, "volume_above_measured_percent": -0.9, "magnetic_order": "antiferromagnetic"}], "hybrid functionals": [{"method": "HSE06+D3's bands alone, averaged over about 0.1 eV", "program": "our DFT code", "qualified_as": {"Sommerfeld coefficient": "since those have a gap"}, "values": {"Sommerfeld coefficient": 0.0}, "minus_measured": {"Sommerfeld coefficient": -70.0}, "volume_above_measured_percent": -1.7, "magnetic_order": "ferrimagnetic, undecided", "vCPU_hours": 151, "longest_run": "Our DFT code, HSE06+D3 relaxation (36 atoms, 16 k-points, spin-polarised, 6 steps): 55 min on 32 vCPUs (AMD EPYC)", "notes_on_the_results": {"notes": ["Its relaxed structure has space group P4_122."]}}]}, "without_a_value": [{"methods": ["OFR2 in VASP"], "why": "Our set-up doesn't run it."}]}